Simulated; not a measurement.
{"formula": "Fe2P", "space_group": "P-62m", "property": "magnetic order and moments", "units": {"net spin moment": "μB per formula unit", "spin moment of Fe": "μB"}, "notes": ["A real order can be non-collinear, or repeat over a longer distance than any of the few arrangements that are calculated.", "A measured moment includes the orbital part, which a calculation without spin–orbit coupling leaves out.", "An ordered moment that is measured by neutrons includes the orbital part, and in an antiferromagnet is lowered by zero-point fluctuations of the spins, while a calculated one is the spin within a sphere.", "An atom's calculated moment is the spin within a sphere whose radius is about 0.4 of its shortest bond. That isn't what is measured: in an ionic crystal it leaves out part of the ion's spin, a tenth in one test. So no difference from a measured moment is worked out.", "The measured volume is a single paper's, mostly at room temperature, and other papers' can differ from it by 1 or 2%.", "A ground state's magnetic order is among collinear orders.", "A ground state's net spin moment is of the spins alone.", "A ground state's spin moment of Fe is of the spin within an atomic sphere.", "A hybrid's magnetic order is among a few collinear orders from r²SCAN's search.", "The starting structure is a measured one from the Crystallography Open Database, with 9 atoms in the primitive cell.", "The ground states with a U are in PBE+U (U = 3.5 eV on Fe).", "Each ground state has the lowest of a few collinear magnetic orders, which needn't be the real crystal's.", "A method without structure_from relaxed the crystal itself. Its time sums all of its runs on this crystal, with any search of magnetic orders. A method with structure_from starts from that ground state, whose runs its time leaves out, and so does one with relaxed_again_from, which then relaxes the crystal by its own method. Runs on elements and free atoms, which many crystals share, are mostly left out too. Machines differ, so like runs' times can differ severalfold. K-points are counted before symmetry."], "caution": "Some of these results are doubtful; see the notes after them.", "measured": [{"quantity": "magnetic order", "value": "ferromagnetic", "conditions": "at 10 K, by neutron diffraction, on a powder", "source": "Cedervall et al., Physical Review B, 2019"}, {"quantity": "net moment", "value": 2.94, "conditions": "by magnetisation measurements, on a single crystal", "source": "Fujii et al., Journal of the Physical Society of Japan, 1977"}, {"quantity": "ordered moment of Fe", "value": 2.2, "conditions": "the largest, at the site with five P neighbours, by neutron diffraction", "source": "quoted by Wiendlocha et al., arXiv:0808.0975, 2008"}], "calculated": {"the local density approximation": [{"method": "LDA", "program": "our DFT code", "qualified_as": {"magnetic order": "undecided"}, "values": {"magnetic order": "ferromagnetic", "net spin moment": 1.34, "spin moment of Fe": 1.13}, "minus_measured": {"net spin moment": -1.6}, "volume_above_measured_percent": -11.2, "vCPU_hours": 5.3, "longest_run": "Our DFT code, LDA single point, with its SCF unconverged (18 atoms, 240 k-points, spin-polarised, light settings): 4.9 min on 4 vCPUs (AMD EPYC)"}], "GGAs": [{"method": "AM05", "program": "VASP 6.6.1", "qualified_as": {"net spin moment": "in its own antiferromagnetic order"}, "values": {"magnetic order": "antiferromagnetic", "net spin moment": 0.0, "spin moment of Fe": 1.67}, "minus_measured": {"net spin moment": -2.94}, "volume_above_measured_percent": -8.6}, {"method": "BLYP", "program": "our DFT code", "values": {"magnetic order": "ferromagnetic", "net spin moment": 2.98, "spin moment of Fe": 2.22}, "minus_measured": {"net spin moment": 0.04}, "volume_above_measured_percent": 2.0, "vCPU_hours": 3.4, "longest_run": "Our DFT code, BLYP relaxation (18 atoms, 294 k-points, spin-polarised, 14 steps): 4.1 min on 16 vCPUs (AMD EPYC)"}, {"method": "PBE", "program": "our DFT code", "values": {"magnetic order": "ferromagnetic", "net spin moment": 2.95, "spin moment of Fe": 2.19}, "minus_measured": {"net spin moment": 0.01}, "volume_above_measured_percent": -3.1, "vCPU_hours": 9.2, "longest_run": "Our DFT code, PBE relaxation (18 atoms, 294 k-points, spin-polarised, 8 steps): 19 min on 16 vCPUs (Intel Xeon)"}, {"method": "PBEsol", "program": "our DFT code", "qualified_as": {"net spin moment": "in its own antiferromagnetic order"}, "values": {"magnetic order": "antiferromagnetic", "net spin moment": 0.0, "spin moment of Fe": 1.69}, "minus_measured": {"net spin moment": -2.94}, "volume_above_measured_percent": -8.0, "vCPU_hours": 2.2, "longest_run": "Our DFT code, PBEsol single point (9 atoms, 360 k-points, spin-polarised, light settings): 4.9 min on 4 vCPUs (AMD EPYC)"}, {"method": "revPBE", "program": "our DFT code", "values": {"magnetic order": "ferromagnetic", "net spin moment": 3.01, "spin moment of Fe": 2.25}, "minus_measured": {"net spin moment": 0.07}, "volume_above_measured_percent": -1.5, "vCPU_hours": 1.9, "longest_run": "Our DFT code, revPBE single point (9 atoms, 360 k-points, spin-polarised, light settings): 2.2 min on 4 vCPUs (AMD EPYC)"}, {"method": "RPBE", "program": "our DFT code", "values": {"magnetic order": "ferromagnetic", "net spin moment": 3.02, "spin moment of Fe": 2.27}, "minus_measured": {"net spin moment": 0.08}, "volume_above_measured_percent": -0.9, "vCPU_hours": 2.2, "longest_run": "Our DFT code, RPBE single point (9 atoms, 360 k-points, spin-polarised, light settings): 3.2 min on 4 vCPUs (Intel Xeon)"}], "GGAs with dispersion forces": [{"method": "BEEF-vdW", "program": "VASP 6.6.1", "values": {"magnetic order": "ferromagnetic", "net spin moment": 3.04, "spin moment of Fe": 2.29}, "minus_measured": {"net spin moment": 0.1}, "volume_above_measured_percent": -2.4}, {"method": "optB86b-vdW", "program": "VASP 6.6.1", "qualified_as": {"magnetic order": "undecided"}, "values": {"magnetic order": "ferromagnetic", "net spin moment": 2.92, "spin moment of Fe": 2.15}, "minus_measured": {"net spin moment": -0.02}, "volume_above_measured_percent": -4.6}, {"method": "optB88-vdW", "program": "VASP 6.6.1", "values": {"magnetic order": "ferromagnetic", "net spin moment": 2.94, "spin moment of Fe": 2.17}, "minus_measured": {"net spin moment": 0.0}, "volume_above_measured_percent": -2.7}, {"method": "PBE+D3", "program": "our DFT code", "qualified_as": {"magnetic order": "undecided"}, "values": {"magnetic order": "ferromagnetic", "net spin moment": 2.86, "spin moment of Fe": 2.11}, "minus_measured": {"net spin moment": -0.08}, "volume_above_measured_percent": -6.1, "vCPU_hours": 2.9, "longest_run": "Our DFT code, PBE+D3 relaxation (18 atoms, 240 k-points, spin-polarised, 11 steps): 5.3 min on 16 vCPUs (Intel Xeon)"}, {"method": "rev-vdW-DF2", "program": "VASP 6.6.1", "qualified_as": {"magnetic order": "undecided"}, "values": {"magnetic order": "ferromagnetic", "net spin moment": 2.9, "spin moment of Fe": 2.13}, "minus_measured": {"net spin moment": -0.04}, "volume_above_measured_percent": -4.4}, {"method": "revPBE+D3", "program": "our DFT code", "values": {"magnetic order": "ferromagnetic", "net spin moment": 2.86, "spin moment of Fe": 2.11}, "minus_measured": {"net spin moment": -0.08}, "volume_above_measured_percent": -7.3, "vCPU_hours": 2.9, "longest_run": "Our DFT code, revPBE+D3 relaxation (18 atoms, 240 k-points, spin-polarised, 11 steps): 4.1 min on 16 vCPUs (Intel Xeon)"}, {"method": "rVV10", "program": "VASP 6.6.1", "values": {"magnetic order": "ferromagnetic", "net spin moment": 2.91, "spin moment of Fe": 2.14}, "minus_measured": {"net spin moment": -0.03}, "volume_above_measured_percent": -1.5}, {"method": "vdW-DF-cx", "program": "VASP 6.6.1", "qualified_as": {"magnetic order": "undecided", "net spin moment": "in its own antiferromagnetic order"}, "values": {"magnetic order": "antiferromagnetic", "net spin moment": 0.0, "spin moment of Fe": 1.78}, "minus_measured": {"net spin moment": -2.94}, "volume_above_measured_percent": -7.0}, {"method": "vdW-DF2", "program": "VASP 6.6.1", "values": {"magnetic order": "ferromagnetic", "net spin moment": 2.98, "spin moment of Fe": 2.22}, "minus_measured": {"net spin moment": 0.04}, "volume_above_measured_percent": 4.4}, {"method": "vdW-DF3-opt2", "program": "VASP 6.6.1", "qualified_as": {"magnetic order": "undecided", "net spin moment": "in its own antiferromagnetic order"}, "values": {"magnetic order": "antiferromagnetic", "net spin moment": 0.0, "spin moment of Fe": 1.77}, "minus_measured": {"net spin moment": -2.94}, "volume_above_measured_percent": -6.1}], "meta-GGAs": [{"method": "LAK", "program": "VASP 6.6.1", "qualified_as": {"net spin moment": "in its own antiferromagnetic order"}, "caution": "Some of these results are doubtful; see the notes after them.", "values": {"magnetic order": "antiferromagnetic", "net spin moment": 0.0, "spin moment of Fe": 3.14}, "minus_measured": {"net spin moment": -2.94}, "volume_above_measured_percent": 8.7}, {"method": "MS2", "program": "VASP 6.6.1", "qualified_as": {"net spin moment": "in its own antiferromagnetic order"}, "notes": ["In our tests on magnetic metals, MS2's runs in VASP on one structure settled in states up to 0.17 eV per atom apart."], "values": {"magnetic order": "antiferromagnetic", "net spin moment": 0.0, "spin moment of Fe": 2.0}, "minus_measured": {"net spin moment": -2.94}, "volume_above_measured_percent": -5.3}, {"method": "OFR2", "program": "VASP 6.6.1", "values": {"magnetic order": "ferromagnetic", "net spin moment": 2.98, "spin moment of Fe": 2.22}, "minus_measured": {"net spin moment": 0.04}, "volume_above_measured_percent": -5.4}, {"method": "revTPSS", "program": "VASP 6.6.1", "values": {"magnetic order": "ferromagnetic", "net spin moment": 2.97, "spin moment of Fe": 2.19}, "minus_measured": {"net spin moment": 0.03}, "volume_above_measured_percent": -6.6}, {"method": "r²SCAN", "program": "our DFT code", "notes": ["In our tests r²SCAN made most magnetic metals' net moments too large, a few by over half. A weak moment can be several times too large, and even a large one may not be real."], "caution": "Some of these results are doubtful; see the notes after them.", "values": {"magnetic order": "ferromagnetic", "net spin moment": 3.14, "spin moment of Fe": 2.46}, "minus_measured": {"net spin moment": 0.2}, "volume_above_measured_percent": -4.4, "vCPU_hours": 3.2, "H100_GPU_hours": 0.0012, "longest_run": "Our DFT code, r²SCAN single point (18 atoms, 180 k-points, spin-polarised, light settings): 3.2 min on 16 vCPUs (Intel Xeon)"}, {"method": "r²SCAN", "program": "VASP 6.6.1", "notes": ["In our tests r²SCAN made most magnetic metals' net moments too large, a few by over half. A weak moment can be several times too large, and even a large one may not be real."], "caution": "Some of these results are doubtful; see the notes after them.", "values": {"magnetic order": "ferromagnetic", "net spin moment": 3.14, "spin moment of Fe": 2.46}, "minus_measured": {"net spin moment": 0.2}, "volume_above_measured_percent": -4.6}, {"method": "r²SCAN+D3", "program": "our DFT code", "notes": ["In our tests, without D3, r²SCAN made most magnetic metals' net moments too large, a few by over half. A weak moment can be several times too large, and even a large one may not be real."], "caution": "Some of these results are doubtful; see the notes after them.", "values": {"magnetic order": "ferromagnetic", "net spin moment": 3.12, "spin moment of Fe": 2.43}, "minus_measured": {"net spin moment": 0.18}, "volume_above_measured_percent": -5.7, "vCPU_hours": 4.1, "longest_run": "Our DFT code, r²SCAN+D3 single point (9 atoms, 396 k-points, spin-polarised, light settings): 4.8 min on 4 vCPUs (AMD EPYC)"}, {"method": "r²SCAN+D4", "program": "our DFT code", "notes": ["In our tests, without D4, r²SCAN made most magnetic metals' net moments too large, a few by over half. A weak moment can be several times too large, and even a large one may not be real."], "caution": "Some of these results are doubtful; see the notes after them.", "values": {"magnetic order": "ferromagnetic", "net spin moment": 3.12, "spin moment of Fe": 2.44}, "minus_measured": {"net spin moment": 0.18}, "volume_above_measured_percent": -5.2, "vCPU_hours": 3.3, "longest_run": "Our DFT code, r²SCAN+D4 single point (18 atoms, 198 k-points, spin-polarised, light settings): 2.6 min on 16 vCPUs (AMD EPYC)"}, {"method": "r²SCAN+rVV10", "program": "our DFT code", "notes": ["In our tests, without rVV10, r²SCAN made most magnetic metals' net moments too large, a few by over half. A weak moment can be several times too large, and even a large one may not be real."], "caution": "Some of these results are doubtful; see the notes after them.", "values": {"magnetic order": "ferromagnetic", "net spin moment": 3.12, "spin moment of Fe": 2.44}, "minus_measured": {"net spin moment": 0.18}, "volume_above_measured_percent": -5.1, "vCPU_hours": 5.1, "longest_run": "Our DFT code, r²SCAN+rVV10 single point (18 atoms, 198 k-points, spin-polarised, light settings): 7.0 min on 16 vCPUs (Intel Xeon)"}], "functionals with a Hubbard U": [{"method": "PBE+U", "program": "our DFT code", "qualified_as": {"magnetic order": "undecided", "net spin moment": "in its own antiferromagnetic order"}, "values": {"magnetic order": "antiferromagnetic", "net spin moment": 0.0, "spin moment of Fe": 2.92}, "minus_measured": {"net spin moment": -2.94}, "volume_above_measured_percent": 17.2, "vCPU_hours": 100, "longest_run": "Our DFT code, PBE+U relaxation (9 atoms, 360 k-points, spin-polarised, 25 steps): 22 min on 4 vCPUs (AMD EPYC)"}], "hybrid functionals": [{"method": "B3LYP", "program": "our DFT code", "qualified_as": {"net spin moment": "in its own antiferromagnetic order"}, "notes": ["In a magnetic alloy or element, B3LYP has several states of the d orbitals, and one of lower symmetry may lie below this one. In our tests in HSE06 one did in four of eight such metals, by 0.04 to 0.21 eV per atom. Opposed spins can themselves lower the symmetry and reach such a state, so the difference between the two orders may be off by as much."], "values": {"magnetic order": "antiferromagnetic", "net spin moment": 0.0, "spin moment of Fe": 3.0}, "minus_measured": {"net spin moment": -2.94}, "volume_above_measured_percent": 12.5, "vCPU_hours": 131, "H100_GPU_hours": 0.0012, "longest_run": "Our DFT code, B3LYP relaxation (18 atoms, 144 k-points, spin-polarised, 9 steps): 1.7 h on 32 vCPUs (AMD EPYC)"}, {"method": "HSE06", "program": "our DFT code", "qualified_as": {"net spin moment": "in its own antiferromagnetic order"}, "notes": ["In a magnetic alloy or element, HSE06 has several states of the d orbitals, and one of lower symmetry may lie below this one. In our tests in HSE06 one did in four of eight such metals, by 0.04 to 0.21 eV per atom. Opposed spins can themselves lower the symmetry and reach such a state, so the difference between the two orders may be off by as much."], "values": {"magnetic order": "antiferromagnetic", "net spin moment": 0.0, "spin moment of Fe": 3.07}, "minus_measured": {"net spin moment": -2.94}, "volume_above_measured_percent": 10.6, "vCPU_hours": 85, "H100_GPU_hours": 0.0012, "longest_run": "Our DFT code, HSE06 relaxation (18 atoms, 144 k-points, spin-polarised, 10 steps): 1.8 h on 32 vCPUs (Intel Xeon)"}, {"method": "HSE06+D3", "program": "our DFT code", "qualified_as": {"magnetic order": "its energy against the other sort of order wasn't established", "net spin moment": "in its own antiferromagnetic order"}, "values": {"magnetic order": "antiferromagnetic", "net spin moment": 0.0, "spin moment of Fe": 2.99}, "minus_measured": {"net spin moment": -2.94}, "volume_above_measured_percent": 4.6, "vCPU_hours": 92, "longest_run": "Our DFT code, HSE06+D3 relaxation (18 atoms, 144 k-points, spin-polarised, 11 steps): 2.1 h on 32 vCPUs (Intel Xeon)"}, {"method": "HSEsol", "program": "our DFT code", "qualified_as": {"magnetic order": "its energy against the other sort of order wasn't established", "net spin moment": "in its own antiferromagnetic order"}, "values": {"magnetic order": "antiferromagnetic", "net spin moment": 0.0, "spin moment of Fe": 2.98}, "minus_measured": {"net spin moment": -2.94}, "volume_above_measured_percent": 5.2, "vCPU_hours": 70, "H100_GPU_hours": 0.0012, "longest_run": "Our DFT code, HSEsol relaxation (18 atoms, 144 k-points, spin-polarised, 10 steps): 82 min on 32 vCPUs (AMD EPYC)"}, {"method": "PBE0", "program": "our DFT code", "qualified_as": {"net spin moment": "in its own antiferromagnetic order"}, "notes": ["In a magnetic alloy or element, PBE0 has several states of the d orbitals, and one of lower symmetry may lie below this one. In our tests in HSE06 one did in four of eight such metals, by 0.04 to 0.21 eV per atom. Opposed spins can themselves lower the symmetry and reach such a state, so the difference between the two orders may be off by as much."], "values": {"magnetic order": "antiferromagnetic", "net spin moment": 0.0, "spin moment of Fe": 3.07}, "minus_measured": {"net spin moment": -2.94}, "volume_above_measured_percent": 10.3, "vCPU_hours": 226, "H100_GPU_hours": 0.0012, "longest_run": "Our DFT code, PBE0 relaxation (18 atoms, 144 k-points, spin-polarised, 14 steps): 4.6 h on 32 vCPUs (Intel Xeon)"}, {"method": "r²SCAN0", "program": "our DFT code", "qualified_as": {"magnetic order": "its energy against the other sort of order wasn't established", "net spin moment": "in its own antiferromagnetic order"}, "values": {"magnetic order": "antiferromagnetic", "net spin moment": 0.0, "spin moment of Fe": 3.23}, "minus_measured": {"net spin moment": -2.94}, "volume_above_measured_percent": 14.1, "vCPU_hours": 101, "H100_GPU_hours": 0.0012, "longest_run": "Our DFT code, r²SCAN0 relaxation (18 atoms, 48 k-points, spin-polarised, 8 steps): 2.0 h on 16 vCPUs (Intel Xeon)"}, {"method": "r²SCANh", "program": "our DFT code", "qualified_as": {"magnetic order": "its energy against the other sort of order wasn't established", "net spin moment": "in its own antiferromagnetic order"}, "values": {"magnetic order": "antiferromagnetic", "net spin moment": 0.0, "spin moment of Fe": 2.97}, "minus_measured": {"net spin moment": -2.94}, "volume_above_measured_percent": 4.1, "vCPU_hours": 61, "H100_GPU_hours": 0.0012, "longest_run": "Our DFT code, r²SCANh relaxation (18 atoms, 144 k-points, spin-polarised, 10 steps): 57 min on 32 vCPUs (AMD EPYC)"}]}, "without_a_value": [{"methods": ["SCAN in VASP"], "why": "Our set-up doesn't run it."}], "notes_on_the_results": {"notes_on_several_methods": [{"methods": ["LAK", "PBE+U", "B3LYP", "HSE06", "HSE06+D3", "HSEsol", "PBE0", "r²SCAN0"], "note": "Its relaxed structure has space group Amm2."}, {"methods": ["LAK", "r²SCAN", "r²SCAN+D3", "r²SCAN+D4", "r²SCAN+rVV10"], "note": "By our own fit to the orders' energies, the couplings compete. So a non-collinear order, which this search leaves out, may be lower."}]}}